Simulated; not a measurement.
{"formula": "Mg2Si", "space_group": "Fm-3m", "property": "thermal expansion", "units": {}, "notes": ["The starting structure is a measured one from the Crystallography Open Database, with 3 atoms in the primitive cell.", "A method without structure_from relaxed the crystal itself. Its time sums all of its runs on this crystal, with any search of magnetic orders. A method with structure_from starts from that ground state, whose runs its time leaves out, and so does one with relaxed_again_from, which then relaxes the crystal by its own method. Runs on elements and free atoms, which many crystals share, are mostly left out too. Machines differ, so like runs' times can differ severalfold. K-points are counted before symmetry."], "measured": [{"quantity": "Grüneisen parameter", "value": 1.17, "conditions": "at 295 K, from thermal expansion and calorimetry, on a polycrystal", "source": "Bessas et al., Journal of Physics: Condensed Matter, 2014"}], "calculated": {"learned potentials": [{"method": "PET-MAD, quasi-harmonic to first order, on a structure that the potential relaxed and DFT didn't, at 300 K", "program": "the learned potential PET-MAD", "relaxed_again_from": "r²SCAN", "calculation": "quasi-harmonic phonons in a learned potential", "values": {"Grüneisen parameter": 1.55}, "minus_measured": {"Grüneisen parameter": 0.38}, "vCPU_hours": 0.052, "longest_run": "The learned potential PET-MAD, relaxation, and quasi-harmonic phonons in supercells (3-atom unit cell): 35 s on 4 vCPUs (AMD EPYC)"}, {"method": "PET-OMAD, quasi-harmonic to first order, on a structure that the potential relaxed and DFT didn't, at 300 K", "program": "the learned potential PET-OMAD", "relaxed_again_from": "r²SCAN", "calculation": "quasi-harmonic phonons in a learned potential", "values": {"Grüneisen parameter": 1.42}, "minus_measured": {"Grüneisen parameter": 0.25}, "vCPU_hours": 0.044, "longest_run": "The learned potential PET-OMAD, relaxation, and quasi-harmonic phonons in supercells (3-atom unit cell): 30 s on 4 vCPUs (AMD EPYC)"}, {"method": "PET-OMat, quasi-harmonic to first order, on a structure that the potential relaxed and DFT didn't, at 300 K", "program": "the learned potential PET-OMat", "relaxed_again_from": "r²SCAN", "calculation": "quasi-harmonic phonons in a learned potential", "values": {"Grüneisen parameter": 1.49}, "minus_measured": {"Grüneisen parameter": 0.32}, "vCPU_hours": 0.044, "longest_run": "The learned potential PET-OMat, relaxation, and quasi-harmonic phonons in supercells (3-atom unit cell): 30 s on 4 vCPUs (AMD EPYC)"}], "GGAs": [{"method": "PBEsol, quasi-harmonic to first order, at 300 K, on the crystal relaxed again in that", "program": "The DFT code; the learned potential PET-OMAD; the learned potential PET-MAD; the learned potential PET-OMat", "relaxed_again_from": "r²SCAN", "calculation": "quasi-harmonic phonons", "notes": ["Learned potentials only chose its wavevectors and screened its stability."], "values": {"Grüneisen parameter": 1.34}, "minus_measured": {"Grüneisen parameter": 0.17}, "vCPU_hours": 0.29, "longest_run": "PBEsol single point (12 atoms, 128 k-points): 15 s on 4 vCPUs (Intel Xeon)"}], "meta-GGAs": [{"method": "r²SCAN, quasi-harmonic to first order, at 300 K", "program": "The DFT code; the learned potential PET-OMAD; the learned potential PET-MAD; the learned potential PET-OMat", "structure_from": "r²SCAN", "calculation": "quasi-harmonic phonons", "notes": ["Learned potentials only chose its wavevectors and screened its stability."], "values": {"Grüneisen parameter": 1.34}, "minus_measured": {"Grüneisen parameter": 0.17}, "vCPU_hours": 0.72, "longest_run": "r²SCAN single point (12 atoms, 216 k-points): 15 s on 16 vCPUs (Intel Xeon)"}]}}